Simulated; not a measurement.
{"formula": "CeSi", "space_group": "Pnma", "property": "cell", "units": {"volume": "Å³ per atom", "a": "Å", "b": "Å", "c": "Å"}, "notes": ["The measured volume is a single paper's, mostly at room temperature, and other papers' can differ from it by 1 or 2%.", "A calculated cell leaves out zero-point and thermal expansion, unless its method names them.", "The starting structure is a measured one from the Crystallography Open Database, with 8 atoms in the primitive cell.", "Each ground state has the lowest of a few collinear magnetic orders, which needn't be the real crystal's.", "A method without structure_from relaxed the crystal itself. Its time sums all of its runs on this crystal, with any search of magnetic orders. A method with structure_from starts from that ground state, whose runs its time leaves out, and so does one with relaxed_again_from, which then relaxes the crystal by its own method. Runs on elements and free atoms, which many crystals share, are mostly left out too. Machines differ, so like runs' times can differ severalfold. K-points are counted before symmetry."], "measured": [{"quantity": "volume", "value": 24.42, "conditions": "at an unlisted temperature", "source": "Schobinger-Papamantellos and Buschow, Journal of Magnetism and Magnetic Materials 130, 242, 1994; COD 1528027"}, {"quantity": "a", "value": 8.3, "conditions": "at an unlisted temperature", "source": "Schobinger-Papamantellos and Buschow, Journal of Magnetism and Magnetic Materials 130, 242, 1994; COD 1528027"}, {"quantity": "b", "value": 3.955, "conditions": "at an unlisted temperature", "source": "Schobinger-Papamantellos and Buschow, Journal of Magnetism and Magnetic Materials 130, 242, 1994; COD 1528027"}, {"quantity": "c", "value": 5.952, "conditions": "at an unlisted temperature", "source": "Schobinger-Papamantellos and Buschow, Journal of Magnetism and Magnetic Materials 130, 242, 1994; COD 1528027"}], "calculated": {"learned potentials": [{"method": "MACE-MPA-0 (a learned potential that was trained on PBE), at its own relaxed structure and not DFT's", "program": "UPET 0.3.1; MACE 0.3.16; ASE 3.30", "calculation": "a look by learned potentials", "values": {"volume": 23.03}, "minus_measured": {"volume": -1.39}, "vCPU_hours": 0.43, "longest_run": "The learned potentials MACE-MPA-0, PET-OMat and PET-OMATPES, relaxation in each (36 atoms): 36 s on 4 vCPUs (Intel Xeon)", "time_is_shared_with": ["PET-OMATPES", "PET-OMat"]}, {"method": "PET-OMat (a learned potential that was trained on PBE), at its own relaxed structure and not DFT's", "program": "UPET 0.3.1; MACE 0.3.16; ASE 3.30", "calculation": "a look by learned potentials", "values": {"volume": 23.28}, "minus_measured": {"volume": -1.14}, "vCPU_hours": 0.43, "longest_run": "The learned potentials MACE-MPA-0, PET-OMat and PET-OMATPES, relaxation in each (36 atoms): 36 s on 4 vCPUs (Intel Xeon)", "time_is_shared_with": ["PET-OMATPES", "MACE-MPA-0"]}, {"method": "PET-OMATPES (a learned potential that was trained on r²SCAN), at its own relaxed structure and not DFT's", "program": "UPET 0.3.1; MACE 0.3.16; ASE 3.30", "calculation": "a look by learned potentials", "values": {"volume": 24.44}, "minus_measured": {"volume": 0.02}, "vCPU_hours": 0.43, "longest_run": "The learned potentials MACE-MPA-0, PET-OMat and PET-OMATPES, relaxation in each (36 atoms): 36 s on 4 vCPUs (Intel Xeon)", "time_is_shared_with": ["PET-OMat", "MACE-MPA-0"]}], "the local density approximation": [{"method": "LDA", "program": "our DFT code", "values": {"volume": 21.77, "a": 8.116, "b": 3.795, "c": 5.655}, "minus_measured": {"volume": -2.65, "a": -0.184, "b": -0.16, "c": -0.297}, "volume_above_measured_percent": -10.9, "magnetic_order": "ferromagnetic, undecided", "vCPU_hours": 3.0, "longest_run": "Our DFT code, LDA single point (8 atoms, 200 k-points, spin-polarised, light settings): 3.4 min on 4 vCPUs (Intel Xeon)"}], "GGAs": [{"method": "AM05", "program": "VASP 6.6.1", "values": {"volume": 22.25, "a": 8.098, "b": 3.834, "c": 5.734}, "minus_measured": {"volume": -2.17, "a": -0.202, "b": -0.121, "c": -0.218}, "volume_above_measured_percent": -8.9, "magnetic_order": "ferromagnetic, undecided"}, {"method": "BLYP", "program": "our DFT code", "values": {"volume": 24.98, "a": 8.378, "b": 3.975, "c": 6}, "minus_measured": {"volume": 0.56, "a": 0.078, "b": 0.02, "c": 0.048}, "volume_above_measured_percent": 2.3, "magnetic_order": "ferromagnetic, undecided", "vCPU_hours": 2.8, "longest_run": "Our DFT code, BLYP single point (8 atoms, 432 k-points, spin-polarised): 2.0 min on 4 vCPUs (AMD EPYC)"}, {"method": "PBE", "program": "VASP 6.6.1", "values": {"volume": 23.36, "a": 8.189, "b": 3.894, "c": 5.861}, "minus_measured": {"volume": -1.06, "a": -0.111, "b": -0.061, "c": -0.091}, "volume_above_measured_percent": -4.3, "magnetic_order": "ferromagnetic, undecided"}, {"method": "PBE", "program": "our DFT code", "values": {"volume": 23.32, "a": 8.182, "b": 3.893, "c": 5.858}, "minus_measured": {"volume": -1.1, "a": -0.118, "b": -0.062, "c": -0.094}, "volume_above_measured_percent": -4.5, "magnetic_order": "ferromagnetic, undecided", "vCPU_hours": 4.2, "longest_run": "Our DFT code, PBE single point (8 atoms, 200 k-points, spin-polarised, light settings): 8.4 min on 4 vCPUs (Intel Xeon)"}, {"method": "PBEsol", "program": "our DFT code", "values": {"volume": 22.3, "a": 8.111, "b": 3.837, "c": 5.733}, "minus_measured": {"volume": -2.12, "a": -0.189, "b": -0.118, "c": -0.219}, "volume_above_measured_percent": -8.7, "magnetic_order": "ferromagnetic, undecided", "vCPU_hours": 4.4, "longest_run": "Our DFT code, PBEsol single point (8 atoms, 200 k-points, spin-polarised, light settings): 3.7 min on 4 vCPUs (Intel Xeon)"}, {"method": "PBEsol", "program": "VASP 6.6.1", "values": {"volume": 22.34, "a": 8.113, "b": 3.838, "c": 5.738}, "minus_measured": {"volume": -2.08, "a": -0.187, "b": -0.117, "c": -0.214}, "volume_above_measured_percent": -8.5, "magnetic_order": "ferromagnetic, undecided"}, {"method": "revPBE", "program": "our DFT code", "values": {"volume": 23.79, "a": 8.221, "b": 3.919, "c": 5.908}, "minus_measured": {"volume": -0.63, "a": -0.079, "b": -0.036, "c": -0.044}, "volume_above_measured_percent": -2.6, "magnetic_order": "ferromagnetic", "vCPU_hours": 4.2, "longest_run": "Our DFT code, revPBE relaxation (16 atoms, 216 k-points, spin-polarised, 4 steps): 5.6 min on 16 vCPUs (Intel Xeon)"}, {"method": "RPBE", "program": "our DFT code", "values": {"volume": 23.97, "a": 8.238, "b": 3.929, "c": 5.926}, "minus_measured": {"volume": -0.45, "a": -0.062, "b": -0.026, "c": -0.026}, "volume_above_measured_percent": -1.8, "magnetic_order": "ferromagnetic", "vCPU_hours": 3.6, "longest_run": "Our DFT code, RPBE relaxation (16 atoms, 216 k-points, spin-polarised, 4 steps): 3.9 min on 16 vCPUs (AMD EPYC)"}], "GGAs with dispersion forces": [{"method": "BEEF-vdW", "program": "VASP 6.6.1", "values": {"volume": 23.89, "a": 8.252, "b": 3.904, "c": 5.932}, "minus_measured": {"volume": -0.53, "a": -0.048, "b": -0.051, "c": -0.02}, "volume_above_measured_percent": -2.2, "magnetic_order": "ferromagnetic"}, {"method": "optB86b-vdW", "program": "VASP 6.6.1", "values": {"volume": 23.0, "a": 8.171, "b": 3.867, "c": 5.824}, "minus_measured": {"volume": -1.42, "a": -0.129, "b": -0.088, "c": -0.128}, "volume_above_measured_percent": -5.8, "magnetic_order": "ferromagnetic, undecided"}, {"method": "optB88-vdW", "program": "VASP 6.6.1", "values": {"volume": 23.59, "a": 8.227, "b": 3.899, "c": 5.884}, "minus_measured": {"volume": -0.83, "a": -0.073, "b": -0.056, "c": -0.068}, "volume_above_measured_percent": -3.4, "magnetic_order": "ferromagnetic, undecided"}, {"method": "PBE+D3", "program": "our DFT code", "values": {"volume": 22.33, "a": 8.1, "b": 3.829, "c": 5.761}, "minus_measured": {"volume": -2.09, "a": -0.2, "b": -0.126, "c": -0.191}, "volume_above_measured_percent": -8.6, "magnetic_order": "ferromagnetic, undecided", "vCPU_hours": 3.0, "longest_run": "Our DFT code, PBE+D3 single point (8 atoms, 200 k-points, spin-polarised, light settings): 7.2 min on 4 vCPUs (Intel Xeon)"}, {"method": "rev-vdW-DF2", "program": "VASP 6.6.1", "values": {"volume": 23.05, "a": 8.179, "b": 3.873, "c": 5.822}, "minus_measured": {"volume": -1.37, "a": -0.121, "b": -0.082, "c": -0.13}, "volume_above_measured_percent": -5.6, "magnetic_order": "ferromagnetic, undecided"}, {"method": "revPBE+D3", "program": "our DFT code", "values": {"volume": 21.96, "a": 8.061, "b": 3.798, "c": 5.738}, "minus_measured": {"volume": -2.46, "a": -0.239, "b": -0.157, "c": -0.214}, "volume_above_measured_percent": -10.1, "magnetic_order": "ferromagnetic, undecided", "vCPU_hours": 3.2, "longest_run": "Our DFT code, revPBE+D3 single point (16 atoms, 240 k-points, spin-polarised): 2.7 min on 16 vCPUs (Intel Xeon)"}, {"method": "rVV10", "program": "VASP 6.6.1", "values": {"volume": 23.88, "a": 8.246, "b": 3.913, "c": 5.92}, "minus_measured": {"volume": -0.54, "a": -0.054, "b": -0.042, "c": -0.032}, "volume_above_measured_percent": -2.2, "magnetic_order": "ferromagnetic, undecided"}, {"method": "vdW-DF-cx", "program": "VASP 6.6.1", "values": {"volume": 22.66, "a": 8.145, "b": 3.851, "c": 5.779}, "minus_measured": {"volume": -1.76, "a": -0.155, "b": -0.104, "c": -0.173}, "volume_above_measured_percent": -7.2, "magnetic_order": "ferromagnetic, undecided"}, {"method": "vdW-DF2", "program": "VASP 6.6.1", "values": {"volume": 25.79, "a": 8.458, "b": 4.007, "c": 6.087}, "minus_measured": {"volume": 1.37, "a": 0.158, "b": 0.052, "c": 0.135}, "volume_above_measured_percent": 5.6, "magnetic_order": "ferromagnetic, undecided"}, {"method": "vdW-DF3-opt2", "program": "VASP 6.6.1", "values": {"volume": 22.93, "a": 8.165, "b": 3.866, "c": 5.81}, "minus_measured": {"volume": -1.49, "a": -0.135, "b": -0.089, "c": -0.142}, "volume_above_measured_percent": -6.1, "magnetic_order": "ferromagnetic, undecided"}], "meta-GGAs": [{"method": "MS2", "program": "VASP 6.6.1", "notes": ["In our tests on magnetic metals, MS2's runs in VASP on one structure settled in states up to 0.17 eV per atom apart."], "values": {"volume": 23.77, "a": 8.244, "b": 3.904, "c": 5.909}, "minus_measured": {"volume": -0.65, "a": -0.056, "b": -0.051, "c": -0.043}, "volume_above_measured_percent": -2.7, "magnetic_order": "antiferromagnetic, undecided"}, {"method": "revTPSS", "program": "VASP 6.6.1", "values": {"volume": 22.74, "a": 8.111, "b": 3.857, "c": 5.814}, "minus_measured": {"volume": -1.68, "a": -0.189, "b": -0.098, "c": -0.138}, "volume_above_measured_percent": -6.9, "magnetic_order": "ferromagnetic, undecided"}, {"method": "r²SCAN", "program": "our DFT code", "values": {"volume": 24.45, "a": 8.281, "b": 3.962, "c": 5.962}, "minus_measured": {"volume": 0.03, "a": -0.019, "b": 0.007, "c": 0.01}, "volume_above_measured_percent": 0.1, "magnetic_order": "ferromagnetic, undecided", "vCPU_hours": 51, "longest_run": "Our DFT code, r²SCAN relaxation (16 atoms, 216 k-points, spin-polarised, 7 steps): 36 min on 32 vCPUs (AMD EPYC)"}, {"method": "r²SCAN+D3", "program": "our DFT code", "values": {"volume": 23.95, "a": 8.22, "b": 3.934, "c": 5.926}, "minus_measured": {"volume": -0.47, "a": -0.08, "b": -0.021, "c": -0.026}, "volume_above_measured_percent": -1.9, "magnetic_order": "ferromagnetic, undecided", "vCPU_hours": 24, "longest_run": "Our DFT code, r²SCAN+D3 single point (16 atoms, 96 k-points, spin-polarised, light settings): 19 min on 16 vCPUs (Intel Xeon)"}, {"method": "r²SCAN+D4", "program": "our DFT code", "values": {"volume": 24.18, "a": 8.283, "b": 3.934, "c": 5.936}, "minus_measured": {"volume": -0.24, "a": -0.017, "b": -0.021, "c": -0.016}, "volume_above_measured_percent": -1.0, "magnetic_order": "antiferromagnetic, undecided", "vCPU_hours": 46, "longest_run": "Our DFT code, r²SCAN+D4 single point (32 atoms, 56 k-points, spin-polarised, light settings): 27 min on 16 vCPUs (Intel Xeon)"}, {"method": "r²SCAN+rVV10", "program": "our DFT code", "values": {"volume": 24.12, "a": 8.285, "b": 3.93, "c": 5.927}, "minus_measured": {"volume": -0.3, "a": -0.015, "b": -0.025, "c": -0.025}, "volume_above_measured_percent": -1.2, "magnetic_order": "antiferromagnetic, undecided", "vCPU_hours": 35, "longest_run": "Our DFT code, r²SCAN+rVV10 single point (32 atoms, 56 k-points, spin-polarised, light settings): 28 min on 16 vCPUs (Intel Xeon)"}, {"method": "SCAN", "program": "VASP 6.6.1", "values": {"volume": 23.69, "a": 8.205, "b": 3.902, "c": 5.919}, "minus_measured": {"volume": -0.73, "a": -0.095, "b": -0.053, "c": -0.033}, "volume_above_measured_percent": -3.0, "magnetic_order": "ferromagnetic, undecided"}], "hybrid functionals": [{"method": "HSE06", "program": "our DFT code", "values": {"volume": 24.67, "a": 8.305, "b": 3.982, "c": 5.967}, "minus_measured": {"volume": 0.25, "a": 0.005, "b": 0.027, "c": 0.015}, "volume_above_measured_percent": 1.0, "magnetic_order": "ferromagnetic", "vCPU_hours": 121, "longest_run": "Our DFT code, HSE06 single point (16 atoms, 63 k-points, spin-polarised): 46 min on 32 vCPUs (AMD EPYC)"}, {"method": "HSE06+D3", "program": "our DFT code", "values": {"volume": 23.39, "a": 8.193, "b": 3.91, "c": 5.84}, "minus_measured": {"volume": -1.03, "a": -0.107, "b": -0.045, "c": -0.112}, "volume_above_measured_percent": -4.2, "magnetic_order": "ferromagnetic", "vCPU_hours": 192, "longest_run": "Our DFT code, HSE06+D3 relaxation (16 atoms, 63 k-points, spin-polarised, 6 steps): 2.6 h on 32 vCPUs (Intel Xeon)"}, {"method": "r²SCAN0", "program": "our DFT code", "values": {"volume": 24.86, "a": 8.29, "b": 3.999, "c": 5.998}, "minus_measured": {"volume": 0.44, "a": -0.01, "b": 0.044, "c": 0.046}, "volume_above_measured_percent": 1.8, "magnetic_order": "ferromagnetic", "vCPU_hours": 178, "longest_run": "Our DFT code, r²SCAN0 single point (16 atoms, 63 k-points, spin-polarised): 2.5 h on 32 vCPUs (AMD EPYC)"}]}, "without_a_value": [{"methods": ["HSEsol in our DFT code", "PBE0 in our DFT code", "B3LYP in our DFT code", "r²SCANh in our DFT code", "LAK in VASP", "r²SCAN in VASP", "r²SCAN-L in VASP", "OFR2 in VASP"], "why": "It gave no result. The electrons did not reach self-consistency."}, {"methods": ["r²SCAN in ABINIT"], "why": "Our set-up doesn't run it."}]}